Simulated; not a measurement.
{"formula": "CeB6", "space_group": "Pm-3m", "property": "Sommerfeld coefficient", "units": {"Sommerfeld coefficient": "mJ/(mol K²)"}, "notes": ["A measured coefficient includes the enhancement of the electrons' mass by phonons and by spin fluctuations.", "The measured volume is a single paper's, mostly at room temperature, and other papers' can differ from it by 1 or 2%.", "A value from a ground state's bands leaves out spin–orbit coupling.", "The starting structure is a measured one from the Crystallography Open Database, with 7 atoms in the primitive cell.", "Each ground state has the lowest of a few collinear magnetic orders, which needn't be the real crystal's.", "A method without structure_from relaxed the crystal itself. Its time sums all of its runs on this crystal, with any search of magnetic orders. A method with structure_from starts from that ground state, whose runs its time leaves out, and so does one with relaxed_again_from, which then relaxes the crystal by its own method. Runs on elements and free atoms, which many crystals share, are mostly left out too. Machines differ, so like runs' times can differ severalfold. K-points are counted before symmetry."], "measured": [{"quantity": "Sommerfeld coefficient", "value": 250, "conditions": "roughly, in the magnetically ordered state, at temperatures down to 0.3 K, by heat-pulse calorimetry, on a single crystal", "source": "Müller et al., Journal of Magnetism and Magnetic Materials, 1988"}], "calculated": {"the local density approximation": [{"method": "LDA's bands alone, averaged over about 0.1 eV", "program": "our DFT code", "qualified_as": {"Sommerfeld coefficient": "in its own ferromagnetic order"}, "values": {"Sommerfeld coefficient": 13.0}, "minus_measured": {"Sommerfeld coefficient": -237.0}, "volume_above_measured_percent": -5.9, "magnetic_order": "ferromagnetic", "vCPU_hours": 0.22, "longest_run": "Our DFT code, LDA relaxation (7 atoms, 9×9×9 k-mesh, spin-polarised, 5 steps): 31 s on 4 vCPUs (Intel Xeon)"}], "GGAs": [{"method": "AM05's bands alone, averaged over about 0.1 eV", "program": "VASP 6.6.1", "qualified_as": {"Sommerfeld coefficient": "in its own ferromagnetic order"}, "values": {"Sommerfeld coefficient": 13.1}, "minus_measured": {"Sommerfeld coefficient": -236.9}, "volume_above_measured_percent": -3.8, "magnetic_order": "ferromagnetic, undecided"}, {"method": "BLYP's bands alone, averaged over about 0.1 eV", "program": "our DFT code", "qualified_as": {"Sommerfeld coefficient": "in its own antiferromagnetic order"}, "values": {"Sommerfeld coefficient": 12.6}, "minus_measured": {"Sommerfeld coefficient": -237.4}, "volume_above_measured_percent": 1.0, "magnetic_order": "antiferromagnetic", "vCPU_hours": 0.25, "longest_run": "Our DFT code, BLYP relaxation (7 atoms, 9×9×9 k-mesh, spin-polarised, 6 steps): 41 s on 4 vCPUs (Intel Xeon)"}, {"method": "PBE's bands alone, averaged over about 0.1 eV", "program": "our DFT code", "qualified_as": {"Sommerfeld coefficient": "in its own antiferromagnetic order"}, "values": {"Sommerfeld coefficient": 13.4}, "minus_measured": {"Sommerfeld coefficient": -236.6}, "volume_above_measured_percent": -1.7, "magnetic_order": "antiferromagnetic", "vCPU_hours": 0.31, "longest_run": "Our DFT code, PBE relaxation (7 atoms, 9×9×9 k-mesh, spin-polarised, 5 steps): 33 s on 4 vCPUs (Intel Xeon)"}, {"method": "PBEsol's bands alone, averaged over about 0.1 eV", "program": "our DFT code", "qualified_as": {"Sommerfeld coefficient": "in its own ferromagnetic order"}, "values": {"Sommerfeld coefficient": 13.1}, "minus_measured": {"Sommerfeld coefficient": -236.9}, "volume_above_measured_percent": -3.7, "magnetic_order": "ferromagnetic, undecided", "vCPU_hours": 0.33, "longest_run": "Our DFT code, PBEsol relaxation (7 atoms, 9×9×9 k-mesh, spin-polarised, 4 steps): 29 s on 4 vCPUs (Intel Xeon)"}, {"method": "revPBE's bands alone, averaged over about 0.1 eV", "program": "our DFT code", "qualified_as": {"Sommerfeld coefficient": "in its own antiferromagnetic order"}, "values": {"Sommerfeld coefficient": 13.0}, "minus_measured": {"Sommerfeld coefficient": -237.0}, "volume_above_measured_percent": -0.1, "magnetic_order": "antiferromagnetic", "vCPU_hours": 0.24, "longest_run": "Our DFT code, revPBE relaxation (7 atoms, 9×9×9 k-mesh, spin-polarised, 5 steps): 31 s on 4 vCPUs (Intel Xeon)"}, {"method": "RPBE's bands alone, averaged over about 0.1 eV", "program": "our DFT code", "qualified_as": {"Sommerfeld coefficient": "in its own antiferromagnetic order"}, "values": {"Sommerfeld coefficient": 12.8}, "minus_measured": {"Sommerfeld coefficient": -237.2}, "volume_above_measured_percent": 0.4, "magnetic_order": "antiferromagnetic", "vCPU_hours": 0.27, "longest_run": "Our DFT code, RPBE relaxation (7 atoms, 9×9×9 k-mesh, spin-polarised, 5 steps): 39 s on 4 vCPUs (Intel Xeon)"}], "GGAs with dispersion forces": [{"method": "BEEF-vdW's bands alone, averaged over about 0.1 eV", "program": "VASP 6.6.1", "qualified_as": {"Sommerfeld coefficient": "in its own antiferromagnetic order"}, "values": {"Sommerfeld coefficient": 10.5}, "minus_measured": {"Sommerfeld coefficient": -239.5}, "volume_above_measured_percent": -0.6, "magnetic_order": "antiferromagnetic"}, {"method": "optB86b-vdW's bands alone, averaged over about 0.1 eV", "program": "VASP 6.6.1", "qualified_as": {"Sommerfeld coefficient": "in its own ferromagnetic order"}, "values": {"Sommerfeld coefficient": 13.9}, "minus_measured": {"Sommerfeld coefficient": -236.1}, "volume_above_measured_percent": -2.1, "magnetic_order": "ferromagnetic, undecided"}, {"method": "optB88-vdW's bands alone, averaged over about 0.1 eV", "program": "VASP 6.6.1", "qualified_as": {"Sommerfeld coefficient": "in its own antiferromagnetic order"}, "values": {"Sommerfeld coefficient": 12.6}, "minus_measured": {"Sommerfeld coefficient": -237.4}, "volume_above_measured_percent": -1.3, "magnetic_order": "antiferromagnetic"}, {"method": "PBE+D3's bands alone, averaged over about 0.1 eV", "program": "our DFT code", "qualified_as": {"Sommerfeld coefficient": "in its own antiferromagnetic order"}, "values": {"Sommerfeld coefficient": 13.3}, "minus_measured": {"Sommerfeld coefficient": -236.7}, "volume_above_measured_percent": -4.0, "magnetic_order": "antiferromagnetic, undecided", "vCPU_hours": 0.29, "longest_run": "Our DFT code, PBE+D3 relaxation (7 atoms, 9×9×9 k-mesh, spin-polarised, 4 steps): 31 s on 4 vCPUs (Intel Xeon)"}, {"method": "rev-vdW-DF2's bands alone, averaged over about 0.1 eV", "program": "VASP 6.6.1", "qualified_as": {"Sommerfeld coefficient": "in its own ferromagnetic order"}, "values": {"Sommerfeld coefficient": 13.8}, "minus_measured": {"Sommerfeld coefficient": -236.2}, "volume_above_measured_percent": -2.4, "magnetic_order": "ferromagnetic, undecided"}, {"method": "revPBE+D3's bands alone, averaged over about 0.1 eV", "program": "our DFT code", "qualified_as": {"Sommerfeld coefficient": "in its own antiferromagnetic order"}, "values": {"Sommerfeld coefficient": 13.1}, "minus_measured": {"Sommerfeld coefficient": -236.9}, "volume_above_measured_percent": -4.6, "magnetic_order": "antiferromagnetic, undecided", "vCPU_hours": 0.27, "longest_run": "Our DFT code, revPBE+D3 relaxation (7 atoms, 9×9×9 k-mesh, spin-polarised, 4 steps): 31 s on 4 vCPUs (Intel Xeon)"}, {"method": "vdW-DF-cx's bands alone, averaged over about 0.1 eV", "program": "VASP 6.6.1", "qualified_as": {"Sommerfeld coefficient": "in its own ferromagnetic order"}, "values": {"Sommerfeld coefficient": 13.6}, "minus_measured": {"Sommerfeld coefficient": -236.4}, "volume_above_measured_percent": -2.3, "magnetic_order": "ferromagnetic, undecided"}, {"method": "vdW-DF2's bands alone, averaged over about 0.1 eV", "program": "VASP 6.6.1", "qualified_as": {"Sommerfeld coefficient": "in its own antiferromagnetic order"}, "values": {"Sommerfeld coefficient": 10.0}, "minus_measured": {"Sommerfeld coefficient": -240.0}, "volume_above_measured_percent": 1.9, "magnetic_order": "antiferromagnetic, undecided"}, {"method": "vdW-DF3-opt2's bands alone, averaged over about 0.1 eV", "program": "VASP 6.6.1", "qualified_as": {"Sommerfeld coefficient": "in its own ferromagnetic order"}, "values": {"Sommerfeld coefficient": 13.7}, "minus_measured": {"Sommerfeld coefficient": -236.3}, "volume_above_measured_percent": -2.8, "magnetic_order": "ferromagnetic, undecided"}], "meta-GGAs": [{"method": "LAK's bands alone, averaged over about 0.1 eV", "program": "VASP 6.6.1", "qualified_as": {"Sommerfeld coefficient": "in its own antiferromagnetic order"}, "values": {"Sommerfeld coefficient": 6.2}, "minus_measured": {"Sommerfeld coefficient": -243.8}, "volume_above_measured_percent": 0.9, "magnetic_order": "antiferromagnetic, undecided"}, {"method": "MS2's bands alone, averaged over about 0.1 eV", "program": "VASP 6.6.1", "qualified_as": {"Sommerfeld coefficient": "in its own antiferromagnetic order"}, "values": {"Sommerfeld coefficient": 3.5}, "minus_measured": {"Sommerfeld coefficient": -246.5}, "volume_above_measured_percent": -1.9, "magnetic_order": "antiferromagnetic, undecided"}, {"method": "revTPSS's bands alone, averaged over about 0.1 eV", "program": "VASP 6.6.1", "qualified_as": {"Sommerfeld coefficient": "in its own antiferromagnetic order"}, "values": {"Sommerfeld coefficient": 10.7}, "minus_measured": {"Sommerfeld coefficient": -239.3}, "volume_above_measured_percent": -3.1, "magnetic_order": "antiferromagnetic"}, {"method": "r²SCAN's bands alone, averaged over about 0.1 eV", "program": "our DFT code", "qualified_as": {"Sommerfeld coefficient": "in its own antiferromagnetic order"}, "values": {"Sommerfeld coefficient": 5.6}, "minus_measured": {"Sommerfeld coefficient": -244.4}, "volume_above_measured_percent": -1.0, "magnetic_order": "antiferromagnetic, undecided", "vCPU_hours": 0.81, "longest_run": "Our DFT code, r²SCAN single point (14 atoms, 250 k-points, spin-polarised, light settings): 70 s on 4 vCPUs (Intel Xeon)"}, {"method": "r²SCAN's bands alone, averaged over about 0.1 eV", "program": "VASP 6.6.1", "qualified_as": {"Sommerfeld coefficient": "in its own antiferromagnetic order"}, "values": {"Sommerfeld coefficient": 5.4}, "minus_measured": {"Sommerfeld coefficient": -244.6}, "volume_above_measured_percent": -1.0, "magnetic_order": "antiferromagnetic, undecided"}, {"method": "r²SCAN+D3's bands alone, averaged over about 0.1 eV", "program": "our DFT code", "qualified_as": {"Sommerfeld coefficient": "in its own antiferromagnetic order"}, "values": {"Sommerfeld coefficient": 5.6}, "minus_measured": {"Sommerfeld coefficient": -244.4}, "volume_above_measured_percent": -2.1, "magnetic_order": "antiferromagnetic, undecided", "vCPU_hours": 1.1, "longest_run": "Our DFT code, r²SCAN+D3 relaxation (14 atoms, 648 k-points, spin-polarised, 6 steps): 70 s on 16 vCPUs (Intel Xeon)"}, {"method": "r²SCAN+rVV10's bands alone, averaged over about 0.1 eV", "program": "our DFT code", "qualified_as": {"Sommerfeld coefficient": "in its own antiferromagnetic order"}, "values": {"Sommerfeld coefficient": 5.6}, "minus_measured": {"Sommerfeld coefficient": -244.4}, "volume_above_measured_percent": -1.5, "magnetic_order": "antiferromagnetic", "vCPU_hours": 1.2, "longest_run": "Our DFT code, r²SCAN+rVV10 single point (14 atoms, 250 k-points, spin-polarised, light settings): 75 s on 4 vCPUs (Intel Xeon)"}, {"method": "SCAN's bands alone, averaged over about 0.1 eV", "program": "VASP 6.6.1", "qualified_as": {"Sommerfeld coefficient": "in its own antiferromagnetic order"}, "values": {"Sommerfeld coefficient": 4.7}, "minus_measured": {"Sommerfeld coefficient": -245.3}, "volume_above_measured_percent": -1.6, "magnetic_order": "antiferromagnetic"}]}, "without_a_value": [{"methods": ["r²SCAN+D4 in our DFT code"], "why": "It gave no result. The electrons settled in another state when the bands were calculated."}, {"methods": ["OFR2 in VASP"], "why": "Our set-up doesn't run it."}]}